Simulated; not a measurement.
{"formula": "LaNi5", "space_group": "P6/mmm", "property": "sound and Debye temperature", "units": {"Debye temperature": "K"}, "notes": ["The starting structure is a measured one from the Crystallography Open Database, with 6 atoms in the primitive cell.", "Each ground state has the lowest of a few collinear magnetic orders, which needn't be the real crystal's.", "A method without structure_from relaxed the crystal itself. Its time sums all of its runs on this crystal, with any search of magnetic orders. A method with structure_from starts from that ground state, whose runs its time leaves out, and so does one with relaxed_again_from, which then relaxes the crystal by its own method. Runs on elements and free atoms, which many crystals share, are mostly left out too. Machines differ, so like runs' times can differ severalfold. K-points are counted before symmetry."], "measured": [{"quantity": "Debye temperature", "value": 341, "conditions": "from the low-temperature heat capacity", "source": "quoted by Mohamed, Sciences & Technologie, 2003"}], "calculated": {"hybrid functionals": [{"method": "B3LYP, from the polycrystal's moduli", "program": "dft", "structure_from": "B3LYP", "calculation": "small strains in a hybrid", "magnetic_order_of_its_ground_state": "ferromagnetic", "notes": ["With unscreened exchange a metal's shear constants may be further off.", "Those differ slightly, which adds to the error of any difference between the runs, and can by itself fail a check."], "values": {"Debye temperature": 325}, "minus_measured": {"Debye temperature": -16}, "vCPU_hours": 20, "longest_run": "B3LYP single point for the elastic constants (6 atoms, 252 k-points, spin-polarised): 19 min on 16 vCPUs (Intel Xeon)", "notes_on_the_results": {"notes": ["The DFT code strained the relaxed crystal in B3LYP. Its largest moment is 0.64 μB. Its stresses are corrected for a coarse k-mesh by runs of r²SCAN.", "With 252 k-points on the coarse mesh in place of 150, the bulk and shear moduli are 116 and 44.1 GPa, and single strains' stiffnesses move by up to 8%."]}}, {"method": "HSE06+D3, from the polycrystal's moduli", "program": "dft", "structure_from": "HSE06+D3", "calculation": "small strains in HSE06", "magnetic_order_of_its_ground_state": "ferromagnetic", "notes": ["Those differ slightly, which adds to the error of any difference between the runs, and can by itself fail a check."], "values": {"Debye temperature": 372}, "minus_measured": {"Debye temperature": 31}, "vCPU_hours": 21, "longest_run": "r²SCAN+rVV10 relaxation in a fixed cell for the elastic constants (6 atoms, 3,332 k-points, spin-polarised, 4 steps): 12 min on 16 vCPUs (Intel Xeon)", "notes_on_the_results": {"notes": ["The DFT code strained the relaxed crystal in HSE06+D3. Its largest moment is 0.70 μB. Its stresses are corrected for a coarse k-mesh by runs of r²SCAN+rVV10.", "With 252 k-points on the coarse mesh in place of 150, the bulk and shear moduli are 145 and 59.6 GPa, and single strains' stiffnesses move by up to 8%."]}}, {"method": "HSEsol, from the polycrystal's moduli", "program": "dft", "structure_from": "HSEsol", "calculation": "small strains in a hybrid", "magnetic_order_of_its_ground_state": "ferromagnetic", "notes": ["Those differ slightly, which adds to the error of any difference between the runs, and can by itself fail a check."], "values": {"Debye temperature": 358}, "minus_measured": {"Debye temperature": 17}, "vCPU_hours": 25, "longest_run": "HSEsol relaxation in a fixed cell for the elastic constants (6 atoms, 150 k-points, spin-polarised, 3 steps): 17 min on 16 vCPUs (Intel Xeon)", "notes_on_the_results": {"notes": ["The DFT code strained the relaxed crystal in HSEsol. Its largest moment is 0.69 μB. Its stresses are corrected for a coarse k-mesh by runs of r²SCAN.", "With 252 k-points on the coarse mesh in place of 150, the bulk and shear moduli are 143 and 53.5 GPa, and single strains' stiffnesses move by up to 13%."]}}]}, "without_a_value": [{"methods": ["small strains in HSE06, on HSE06"], "why": "It ran, and gave no value of this that we count. Its report says: There are no reliable elastic constants in HSE06. The stiffness against some strain depends too strongly on the k-mesh."}, {"methods": ["small strains in a hybrid, on PBE0"], "why": "Our set-up doesn't run it: It has no ground state to start from. The electrons lost their state as the crystal relaxed in PBE0."}, {"methods": ["small strains in a hybrid, on r²SCANh"], "why": "It ran, and gave no value of this that we count. Its report says: There are no reliable elastic constants in r²SCANh. A strained cell lies 4.8 meV per atom lower than it would if its stress were linear in the strain, so the stresses give no reliable elastic constants. That can happen where a strain lets an open shell's orbitals or spins settle into another state, or where the crystal is near an instability."}, {"methods": ["small strains in a hybrid, on r²SCAN0"], "why": "It gave no result. The electrons did not reach self-consistency."}]}